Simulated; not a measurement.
{"formula": "PbSO4", "space_group": "Pnma", "property": "formation and cohesive energy", "units": {"formation energy": "eV per atom", "cohesive energy": "eV per atom"}, "notes": ["A measured enthalpy of formation is usually for about 298 K, and from the elements in their standard states. It includes zero-point motion and the heat that the compound and its elements take up from 0 K, which a calculated formation energy leaves out.", "The measured volume is a single paper's, mostly at room temperature, and other papers' can differ from it by 1 or 2%.", "The starting structure is a measured one from the Crystallography Open Database, with 24 atoms in the primitive cell.", "A method without structure_from relaxed the crystal itself. Its time sums all of its runs on this crystal, with any search of magnetic orders. A method with structure_from starts from that ground state, whose runs its time leaves out, and so does one with relaxed_again_from, which then relaxes the crystal by its own method. Runs on elements and free atoms, which many crystals share, are mostly left out too. Machines differ, so like runs' times can differ severalfold. K-points are counted before symmetry."], "measured": [{"quantity": "enthalpy of formation", "value": -1.589, "conditions": "at 298 K, taken here to be of the form with space group Pnma", "source": "quoted by the Engineering ToolBox"}, {"quantity": "cohesive energy", "value": 4.13, "conditions": "as an enthalpy, which we made from the first enthalpy of formation above and the elements' measured enthalpies of atomisation at 298 K", "source": "for the elements, Cox et al., CODATA Key Values for Thermodynamics, 1989", "remark": "Vibrations, and the free atoms' spin–orbit coupling, usually put such a value below the cohesive energy that is calculated without them, most of all with light or with heavy elements."}], "calculated": {"learned potentials": [{"method": "MACE-MPA-0 (a learned potential that was trained on PBE), at its own relaxed structure and not DFT's", "program": "UPET 0.3.1; MACE 0.3.16; ASE 3.30", "values": {"formation energy": -1.389}, "minus_measured": {"formation energy": 0.2}, "vCPU_hours": 0.58, "longest_run": "The learned potentials MACE-MPA-0, PET-MAD, PET-OMat and PET-OMATPES, relaxation in each (32 atoms): 1.9 min on 4 vCPUs (AMD EPYC)", "time_is_shared_with": ["PET-MAD", "PET-OMATPES", "PET-OMat"]}, {"method": "PET-MAD (a learned potential that was trained on r²SCAN), at its own relaxed structure and not DFT's", "program": "UPET 0.3.1; MACE 0.3.16; ASE 3.30", "values": {"formation energy": -1.589}, "minus_measured": {"formation energy": 0.0}, "vCPU_hours": 0.58, "longest_run": "The learned potentials MACE-MPA-0, PET-MAD, PET-OMat and PET-OMATPES, relaxation in each (32 atoms): 1.9 min on 4 vCPUs (AMD EPYC)", "time_is_shared_with": ["PET-OMATPES", "PET-OMat", "MACE-MPA-0"]}, {"method": "PET-OMat (a learned potential that was trained on PBE), at its own relaxed structure and not DFT's", "program": "UPET 0.3.1; MACE 0.3.16; ASE 3.30", "values": {"formation energy": -1.45}, "minus_measured": {"formation energy": 0.139}, "vCPU_hours": 0.58, "longest_run": "The learned potentials MACE-MPA-0, PET-MAD, PET-OMat and PET-OMATPES, relaxation in each (32 atoms): 1.9 min on 4 vCPUs (AMD EPYC)", "time_is_shared_with": ["PET-MAD", "PET-OMATPES", "MACE-MPA-0"]}, {"method": "PET-OMATPES (a learned potential that was trained on r²SCAN), at its own relaxed structure and not DFT's", "program": "UPET 0.3.1; MACE 0.3.16; ASE 3.30", "values": {"formation energy": -1.58}, "minus_measured": {"formation energy": 0.009}, "vCPU_hours": 0.58, "longest_run": "The learned potentials MACE-MPA-0, PET-MAD, PET-OMat and PET-OMATPES, relaxation in each (32 atoms): 1.9 min on 4 vCPUs (AMD EPYC)", "time_is_shared_with": ["PET-MAD", "PET-OMat", "MACE-MPA-0"]}], "the local density approximation": [{"method": "LDA", "program": "our DFT code", "notes": ["Its PAW files were made for PBE, and in tests two programs' LDA formation energies typically differed by 0.01 eV per atom, and by 0.02 in oxides."], "values": {"formation energy": -1.756}, "minus_measured": {"formation energy": -0.167}, "volume_above_measured_percent": -5.5, "vCPU_hours": 0.29, "longest_run": "Our DFT code, LDA relaxation (24 atoms, 36 k-points, 14 steps): 2.2 min on 4 vCPUs (Intel Xeon)"}], "GGAs": [{"method": "BLYP", "program": "our DFT code", "values": {"formation energy": -1.364}, "minus_measured": {"formation energy": 0.225}, "volume_above_measured_percent": 12.9, "vCPU_hours": 0.53, "longest_run": "Our DFT code, BLYP relaxation (24 atoms, 36 k-points, 20 steps): 5.5 min on 4 vCPUs (Intel Xeon)"}, {"method": "PBE", "program": "VASP 6.6.1", "values": {"formation energy": -1.423}, "minus_measured": {"formation energy": 0.166}, "volume_above_measured_percent": 6.3}, {"method": "PBE", "program": "our DFT code", "values": {"formation energy": -1.423}, "minus_measured": {"formation energy": 0.166}, "volume_above_measured_percent": 6.5, "vCPU_hours": 0.27, "longest_run": "Our DFT code, PBE relaxation (24 atoms, 36 k-points, 17 steps): 2.8 min on 4 vCPUs (Intel Xeon)"}, {"method": "PBEsol", "program": "our DFT code", "values": {"formation energy": -1.522}, "minus_measured": {"formation energy": 0.067}, "volume_above_measured_percent": -0.6, "vCPU_hours": 0.28, "longest_run": "Our DFT code, PBEsol relaxation (24 atoms, 36 k-points, 9 steps): 91 s on 4 vCPUs (Intel Xeon)"}, {"method": "PBEsol", "program": "VASP 6.6.1", "values": {"formation energy": -1.518}, "minus_measured": {"formation energy": 0.071}, "volume_above_measured_percent": -0.6}, {"method": "revPBE", "program": "our DFT code", "values": {"formation energy": -1.28}, "minus_measured": {"formation energy": 0.309}, "volume_above_measured_percent": 16.2, "vCPU_hours": 0.39, "longest_run": "Our DFT code, revPBE relaxation (24 atoms, 36 k-points, 23 steps): 4.0 min on 4 vCPUs (Intel Xeon)"}, {"method": "RPBE", "program": "our DFT code", "values": {"formation energy": -1.281}, "minus_measured": {"formation energy": 0.308}, "volume_above_measured_percent": 19.8, "vCPU_hours": 0.54, "longest_run": "Our DFT code, RPBE relaxation (24 atoms, 36 k-points, 29 steps): 5.1 min on 4 vCPUs (Intel Xeon)"}], "GGAs with dispersion forces": [{"method": "BEEF-vdW", "program": "VASP 6.6.1", "values": {"formation energy": -1.44}, "minus_measured": {"formation energy": 0.149}, "volume_above_measured_percent": 7.2}, {"method": "optB86b-vdW", "program": "VASP 6.6.1", "values": {"formation energy": -1.546}, "minus_measured": {"formation energy": 0.043}, "volume_above_measured_percent": 0.2}, {"method": "optB88-vdW", "program": "VASP 6.6.1", "values": {"formation energy": -1.56}, "minus_measured": {"formation energy": 0.029}, "volume_above_measured_percent": 1.2}, {"method": "PBE+D3", "program": "our DFT code", "caution": "Some of these results are doubtful; see the notes after them.", "values": {"formation energy": -1.509}, "minus_measured": {"formation energy": 0.08}, "volume_above_measured_percent": 3.9, "vCPU_hours": 0.28, "longest_run": "Our DFT code, PBE+D3 relaxation (24 atoms, 36 k-points, 16 steps): 2.4 min on 4 vCPUs (Intel Xeon)", "notes_on_the_results": {"notes": ["D3's coefficients change steeply with this crystal's size, which may have given it a false cell, energy, modulus or magnetic order."]}}, {"method": "rev-vdW-DF2", "program": "VASP 6.6.1", "values": {"formation energy": -1.528}, "minus_measured": {"formation energy": 0.061}, "volume_above_measured_percent": 0.8}, {"method": "revPBE+D3", "program": "our DFT code", "caution": "Some of these results are doubtful; see the notes after them.", "values": {"formation energy": -1.458}, "minus_measured": {"formation energy": 0.131}, "volume_above_measured_percent": 4.7, "vCPU_hours": 0.23, "longest_run": "Our DFT code, revPBE+D3 relaxation (24 atoms, 36 k-points, 14 steps): 75 s on 4 vCPUs (AMD EPYC)", "notes_on_the_results": {"notes": ["D3's coefficients change steeply with this crystal's size, which may have given it a false cell, energy, modulus or magnetic order."]}}, {"method": "rVV10", "program": "VASP 6.6.1", "values": {"formation energy": -1.53}, "minus_measured": {"formation energy": 0.059}, "volume_above_measured_percent": 2.2}, {"method": "vdW-DF-cx", "program": "VASP 6.6.1", "values": {"formation energy": -1.51}, "minus_measured": {"formation energy": 0.079}, "volume_above_measured_percent": -0.7}, {"method": "vdW-DF2", "program": "VASP 6.6.1", "values": {"formation energy": -1.487}, "minus_measured": {"formation energy": 0.102}, "volume_above_measured_percent": 8.3}, {"method": "vdW-DF3-opt2", "program": "VASP 6.6.1", "values": {"formation energy": -1.561}, "minus_measured": {"formation energy": 0.028}, "volume_above_measured_percent": -0.1}, {"method": "BEEF-vdW, with its ensemble's spread", "program": "VASP 6.6.1", "relaxed_again_from": "r²SCAN", "uncertainty_of_the_calculation": {"formation energy": 0.14}, "values": {"formation energy": -1.44}, "minus_measured": {"formation energy": 0.149}}], "meta-GGAs": [{"method": "LAK", "program": "VASP 6.6.1", "values": {"formation energy": -1.671}, "minus_measured": {"formation energy": -0.082}, "volume_above_measured_percent": 2.6}, {"method": "MS2", "program": "VASP 6.6.1", "values": {"formation energy": -1.44}, "minus_measured": {"formation energy": 0.149}, "volume_above_measured_percent": -0.4}, {"method": "revTPSS", "program": "VASP 6.6.1", "notes": ["In our tests this functional took one or more elements, which it isn't run on, to energies that seem too low by over 0.1 eV per atom. A compound could do the same."], "values": {"formation energy": -1.407}, "minus_measured": {"formation energy": 0.182}, "volume_above_measured_percent": 0.8}, {"method": "r²SCAN", "program": "our DFT code", "values": {"formation energy": -1.587, "cohesive energy": 4.44}, "minus_measured": {"formation energy": 0.002, "cohesive energy": 0.31}, "volume_above_measured_percent": 0.4, "vCPU_hours": 0.29, "longest_run": "Our DFT code, r²SCAN single point (24 atoms, 36 k-points, spin-polarised): 35 s on 4 vCPUs (AMD EPYC)"}, {"method": "r²SCAN", "program": "VASP 6.6.1", "values": {"formation energy": -1.586, "cohesive energy": 4.41}, "minus_measured": {"formation energy": 0.003, "cohesive energy": 0.28}, "volume_above_measured_percent": 0.3}, {"method": "r²SCAN", "program": "ABINIT 10.8.3", "notes": ["With this program's PAW files, the formation energies of some oxides, nitrides and fluorides lay 0.04 to 0.07 eV per atom from another program's in tests."], "values": {"formation energy": -1.563}, "minus_measured": {"formation energy": 0.026}, "volume_above_measured_percent": 0.4}, {"method": "r²SCAN+D3", "program": "our DFT code", "values": {"formation energy": -1.623}, "minus_measured": {"formation energy": -0.034}, "volume_above_measured_percent": -1.0, "vCPU_hours": 0.36, "longest_run": "Our DFT code, r²SCAN+D3 single point (24 atoms, 36 k-points, spin-polarised): 60 s on 4 vCPUs (Intel Xeon)"}, {"method": "r²SCAN+D4", "program": "our DFT code", "values": {"formation energy": -1.638}, "minus_measured": {"formation energy": -0.049}, "volume_above_measured_percent": -0.9, "vCPU_hours": 0.41, "longest_run": "Our DFT code, r²SCAN+D4 single point (24 atoms, 36 k-points, spin-polarised): 89 s on 4 vCPUs (Intel Xeon)"}, {"method": "r²SCAN+rVV10", "program": "our DFT code", "values": {"formation energy": -1.642, "cohesive energy": 4.57}, "minus_measured": {"formation energy": -0.053, "cohesive energy": 0.44}, "volume_above_measured_percent": -2.0, "vCPU_hours": 0.54, "longest_run": "Our DFT code, r²SCAN+rVV10 relaxation (24 atoms, 36 k-points, 12 steps): 55 s on 16 vCPUs (AMD EPYC)"}, {"method": "SCAN", "program": "VASP 6.6.1", "values": {"formation energy": -1.574}, "minus_measured": {"formation energy": 0.015}, "volume_above_measured_percent": -1.1}, {"method": "r²SCAN+rVV10, corrected for spin–orbit coupling", "program": "our DFT code", "structure_from": "r²SCAN+rVV10", "spin_orbit_shift_from": {"formation energy": "r²SCAN+rVV10+SOC in our DFT code", "cohesive energy": "r²SCAN+rVV10+SOC in our DFT code"}, "values": {"formation energy": -1.577}, "minus_measured": {"formation energy": 0.012}, "vCPU_hours": 1.4, "longest_run": "Our DFT code, r²SCAN+rVV10+SOC single point with band energies (24 atoms, 24 k-points, with a search for the band edges over many further k-points): 4.6 min on 16 vCPUs (AMD EPYC)"}, {"method": "r²SCAN, corrected for spin–orbit coupling", "program": "our DFT code", "structure_from": "r²SCAN", "spin_orbit_shift_from": {"formation energy": "r²SCAN+SOC in our DFT code", "cohesive energy": "r²SCAN+SOC in our DFT code"}, "values": {"formation energy": -1.522}, "minus_measured": {"formation energy": 0.067}, "vCPU_hours": 3.2, "longest_run": "Our DFT code, r²SCAN+SOC single point with band energies (24 atoms, 24 k-points, with a search for the band edges over many further k-points): 11 min on 16 vCPUs (Intel Xeon)"}], "hybrid functionals": [{"method": "B3LYP", "program": "our DFT code", "values": {"formation energy": -1.477}, "minus_measured": {"formation energy": 0.112}, "volume_above_measured_percent": 8.6, "vCPU_hours": 1.9, "longest_run": "Our DFT code, B3LYP relaxation (24 atoms, 12 k-points, 11 steps): 5.3 min on 16 vCPUs (Intel Xeon)"}, {"method": "HSE06", "program": "our DFT code", "values": {"formation energy": -1.481}, "minus_measured": {"formation energy": 0.108}, "volume_above_measured_percent": 4.3, "vCPU_hours": 2.0, "longest_run": "Our DFT code, HSE06 relaxation (24 atoms, 12 k-points, 11 steps): 4.9 min on 16 vCPUs (AMD EPYC)"}, {"method": "HSE06", "program": "VASP 6.6.1", "values": {"formation energy": -1.493}, "minus_measured": {"formation energy": 0.096}, "volume_above_measured_percent": 3.8}, {"method": "HSE06+D3", "program": "our DFT code", "caution": "Some of these results are doubtful; see the notes after them.", "values": {"formation energy": -1.548}, "minus_measured": {"formation energy": 0.041}, "volume_above_measured_percent": 2.7, "vCPU_hours": 2.6, "longest_run": "Our DFT code, HSE06+D3 relaxation (24 atoms, 12 k-points, 11 steps): 6.5 min on 16 vCPUs (AMD EPYC)", "notes_on_the_results": {"notes": ["D3's coefficients change steeply with this crystal's size, which may have given it a false cell, energy, modulus or magnetic order."]}}, {"method": "HSEsol", "program": "our DFT code", "values": {"formation energy": -1.559}, "minus_measured": {"formation energy": 0.03}, "volume_above_measured_percent": -1.4, "vCPU_hours": 3.2, "longest_run": "Our DFT code, HSEsol relaxation (24 atoms, 12 k-points, 12 steps): 9.4 min on 16 vCPUs (AMD EPYC)"}, {"method": "PBE0", "program": "our DFT code", "values": {"formation energy": -1.493}, "minus_measured": {"formation energy": 0.096}, "volume_above_measured_percent": 3.7, "vCPU_hours": 3.5, "longest_run": "Our DFT code, PBE0 relaxation (24 atoms, 12 k-points, 10 steps): 11 min on 16 vCPUs (Intel Xeon)"}, {"method": "r²SCAN0", "program": "our DFT code", "values": {"formation energy": -1.604}, "minus_measured": {"formation energy": -0.015}, "volume_above_measured_percent": -0.3, "vCPU_hours": 1.5, "longest_run": "Our DFT code, r²SCAN0 relaxation (24 atoms, 12 k-points, 9 steps): 3.4 min on 16 vCPUs (AMD EPYC)"}, {"method": "r²SCANh", "program": "our DFT code", "values": {"formation energy": -1.594}, "minus_measured": {"formation energy": -0.005}, "volume_above_measured_percent": 0.1, "vCPU_hours": 1.3, "longest_run": "Our DFT code, r²SCANh relaxation (24 atoms, 12 k-points, 9 steps): 2.9 min on 16 vCPUs (AMD EPYC)"}, {"method": "HSE06, corrected for spin–orbit coupling", "program": "our DFT code", "structure_from": "HSE06", "spin_orbit_shift_from": {"formation energy": "r²SCAN+SOC in our DFT code"}, "values": {"formation energy": -1.417}, "minus_measured": {"formation energy": 0.172}, "vCPU_hours": 2.7, "longest_run": "Our DFT code, r²SCAN+SOC single point with band energies (24 atoms, 24 k-points, with a search for the band edges over many further k-points): 5.2 min on 16 vCPUs (AMD EPYC)"}], "the RPA": [{"method": "RPA", "program": "VASP 6.6.1", "structure_from": "r²SCAN", "uncertainty_of_the_calculation": {"formation energy": 0.03, "cohesive energy": 0.05}, "notes": ["The RPA's orbitals, r²SCAN's and not PBEsol's, were chosen here partly because they matched measured energies and volumes slightly better, in tests that may have included this crystal."], "values": {"formation energy": -1.57, "cohesive energy": 4.16}, "minus_measured": {"formation energy": 0.02, "cohesive energy": 0.03}}], "quantum Monte Carlo and coupled clusters": [{"method": "diffusion Monte Carlo", "program": "QMCPACK 4.4.0; Quantum ESPRESSO 7.5", "structure_from": "r²SCAN", "uncertainty_of_the_calculation": {"cohesive energy": 0.08}, "notes": ["In our tests, compounds of Ga, Ge, In, Sn, Pb and Bi, whose pseudopotentials have the outer d shell in the core, were bound from 0.5 eV too strongly to 1.2 too weakly for each such atom, so the cohesive energy of PbSO₄ may be off by up to 0.20 eV per atom, beyond its error.", "Spin–orbit coupling, which is left out, lowers the free atoms by about 0.24 eV per atom, by measured or calculated levels, so the cohesive energy of PbSO₄ is too high by up to about that much, here and in a functional alike."], "values": {"cohesive energy": 4.41}, "minus_measured": {"cohesive energy": 0.28}}]}, "without_a_value": [{"methods": ["AM05 in VASP"], "why": "It ran, and gave no value of this that we count. Its report says: Elemental S couldn't be calculated in AM05, so there is no formation energy."}, {"methods": ["r²SCAN-L in VASP"], "why": "Our set-up doesn't run it."}, {"methods": ["OFR2 in VASP"], "why": "Our set-up doesn't run it."}, {"methods": ["AFQMC on cohesion, on r²SCAN in our DFT code"], "why": "Our set-up doesn't run it: Its cell has over 96 electrons to be walked, which is too many for the memory that a run is given here, in the larger basis that a cohesive energy needs."}]}